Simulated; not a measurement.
{"formula": "LaMg", "space_group": "Pm-3m", "property": "cell", "units": {"volume": "Å³ per atom", "a": "Å"}, "notes": ["The measured volume is a single paper's, mostly at room temperature, and other papers' can differ from it by 1 or 2%.", "A calculated cell leaves out zero-point and thermal expansion, unless its method names them.", "The starting structure is a measured one from the Crystallography Open Database, with 2 atoms in the primitive cell.", "A method without structure_from relaxed the crystal itself. Its time sums all of its runs on this crystal, with any search of magnetic orders. A method with structure_from starts from that ground state, whose runs its time leaves out, and so does one with relaxed_again_from, which then relaxes the crystal by its own method. Runs on elements and free atoms, which many crystals share, are mostly left out too. Machines differ, so like runs' times can differ severalfold. K-points are counted before symmetry."], "measured": [{"quantity": "volume", "value": 31.29, "conditions": "at an unlisted temperature", "source": "Iandelli and Palenzona, Journal of the Less-Common Metals 9, 1, 1965; COD 1523871"}, {"quantity": "a", "value": 3.97, "conditions": "at an unlisted temperature", "source": "Iandelli and Palenzona, Journal of the Less-Common Metals 9, 1, 1965; COD 1523871"}], "calculated": {"learned potentials": [{"method": "MACE-MPA-0 (a learned potential that was trained on PBE), at its own relaxed structure and not DFT's", "program": "UPET 0.3.1; MACE 0.3.16; ASE 3.30", "calculation": "a look by learned potentials", "values": {"volume": 31.16}, "minus_measured": {"volume": -0.13}, "vCPU_hours": 0.98, "longest_run": "The learned potentials MACE-MPA-0, PET-MAD, PET-OMat and PET-OMATPES, relaxation in each (11 atoms): 70 s on 4 vCPUs (AMD EPYC)", "time_is_shared_with": ["PET-MAD", "PET-OMATPES", "PET-OMat"]}, {"method": "PET-MAD (a learned potential that was trained on r²SCAN), at its own relaxed structure and not DFT's", "program": "UPET 0.3.1; MACE 0.3.16; ASE 3.30", "calculation": "a look by learned potentials", "values": {"volume": 31.58}, "minus_measured": {"volume": 0.29}, "vCPU_hours": 0.98, "longest_run": "The learned potentials MACE-MPA-0, PET-MAD, PET-OMat and PET-OMATPES, relaxation in each (11 atoms): 70 s on 4 vCPUs (AMD EPYC)", "time_is_shared_with": ["PET-OMATPES", "PET-OMat", "MACE-MPA-0"]}, {"method": "PET-OMat (a learned potential that was trained on PBE), at its own relaxed structure and not DFT's", "program": "UPET 0.3.1; MACE 0.3.16; ASE 3.30", "calculation": "a look by learned potentials", "values": {"volume": 31.26}, "minus_measured": {"volume": -0.03}, "vCPU_hours": 0.98, "longest_run": "The learned potentials MACE-MPA-0, PET-MAD, PET-OMat and PET-OMATPES, relaxation in each (11 atoms): 70 s on 4 vCPUs (AMD EPYC)", "time_is_shared_with": ["PET-MAD", "PET-OMATPES", "MACE-MPA-0"]}, {"method": "PET-OMATPES (a learned potential that was trained on r²SCAN), at its own relaxed structure and not DFT's", "program": "UPET 0.3.1; MACE 0.3.16; ASE 3.30", "calculation": "a look by learned potentials", "values": {"volume": 31.42}, "minus_measured": {"volume": 0.13}, "vCPU_hours": 0.98, "longest_run": "The learned potentials MACE-MPA-0, PET-MAD, PET-OMat and PET-OMATPES, relaxation in each (11 atoms): 70 s on 4 vCPUs (AMD EPYC)", "time_is_shared_with": ["PET-MAD", "PET-OMat", "MACE-MPA-0"]}], "the local density approximation": [{"method": "LDA", "program": "our DFT code", "values": {"volume": 28.76, "a": 3.86}, "minus_measured": {"volume": -2.53, "a": -0.11}, "volume_above_measured_percent": -8.1, "vCPU_hours": 0.053, "longest_run": "Our DFT code, LDA relaxation (2 atoms, 1,458 k-points, 4 steps): 6 s on 4 vCPUs (Intel Xeon)"}], "GGAs": [{"method": "AM05", "program": "VASP 6.6.1", "values": {"volume": 30.17, "a": 3.922}, "minus_measured": {"volume": -1.12, "a": -0.048}, "volume_above_measured_percent": -3.6}, {"method": "BLYP", "program": "our DFT code", "values": {"volume": 32.55, "a": 4.023}, "minus_measured": {"volume": 1.26, "a": 0.053}, "volume_above_measured_percent": 4.0, "vCPU_hours": 0.059, "longest_run": "Our DFT code, BLYP single point (4 atoms, 432 k-points, spin-polarised, light settings): 7 s on 4 vCPUs (Intel Xeon)"}, {"method": "PBE", "program": "VASP 6.6.1", "values": {"volume": 31.21, "a": 3.967}, "minus_measured": {"volume": -0.08, "a": -0.003}, "volume_above_measured_percent": -0.3}, {"method": "PBE", "program": "our DFT code", "values": {"volume": 31.22, "a": 3.967}, "minus_measured": {"volume": -0.07, "a": -0.003}, "volume_above_measured_percent": -0.2, "vCPU_hours": 0.05, "longest_run": "Our DFT code, PBE relaxation (2 atoms, 1,458 k-points, 4 steps): 6 s on 4 vCPUs (Intel Xeon)"}, {"method": "PBEsol", "program": "our DFT code", "values": {"volume": 29.88, "a": 3.91}, "minus_measured": {"volume": -1.41, "a": -0.06}, "volume_above_measured_percent": -4.5, "vCPU_hours": 0.056, "longest_run": "Our DFT code, PBEsol relaxation (2 atoms, 1,458 k-points, 4 steps): 6 s on 4 vCPUs (Intel Xeon)"}, {"method": "PBEsol", "program": "VASP 6.6.1", "values": {"volume": 29.88, "a": 3.91}, "minus_measured": {"volume": -1.41, "a": -0.06}, "volume_above_measured_percent": -4.5}, {"method": "revPBE", "program": "our DFT code", "values": {"volume": 32.1, "a": 4.004}, "minus_measured": {"volume": 0.81, "a": 0.034}, "volume_above_measured_percent": 2.6, "vCPU_hours": 0.053, "longest_run": "Our DFT code, revPBE relaxation (2 atoms, 1,458 k-points, 4 steps): 6 s on 4 vCPUs (Intel Xeon)"}, {"method": "RPBE", "program": "our DFT code", "values": {"volume": 32.4, "a": 4.016}, "minus_measured": {"volume": 1.11, "a": 0.046}, "volume_above_measured_percent": 3.5, "vCPU_hours": 0.049, "longest_run": "Our DFT code, RPBE relaxation (2 atoms, 1,458 k-points, 4 steps): 6 s on 4 vCPUs (Intel Xeon)"}], "GGAs with dispersion forces": [{"method": "BEEF-vdW", "program": "VASP 6.6.1", "values": {"volume": 31.53, "a": 3.98}, "minus_measured": {"volume": 0.24, "a": 0.01}, "volume_above_measured_percent": 0.8}, {"method": "optB86b-vdW", "program": "VASP 6.6.1", "values": {"volume": 30.38, "a": 3.931}, "minus_measured": {"volume": -0.91, "a": -0.039}, "volume_above_measured_percent": -2.9}, {"method": "optB88-vdW", "program": "VASP 6.6.1", "values": {"volume": 30.72, "a": 3.946}, "minus_measured": {"volume": -0.57, "a": -0.024}, "volume_above_measured_percent": -1.8}, {"method": "PBE+D3", "program": "our DFT code", "values": {"volume": 29.67, "a": 3.901}, "minus_measured": {"volume": -1.62, "a": -0.069}, "volume_above_measured_percent": -5.2, "vCPU_hours": 0.057, "longest_run": "Our DFT code, PBE+D3 relaxation (2 atoms, 1,458 k-points, 5 steps): 6 s on 4 vCPUs (Intel Xeon)"}, {"method": "rev-vdW-DF2", "program": "VASP 6.6.1", "values": {"volume": 30.49, "a": 3.936}, "minus_measured": {"volume": -0.8, "a": -0.034}, "volume_above_measured_percent": -2.6}, {"method": "revPBE+D3", "program": "our DFT code", "values": {"volume": 29.28, "a": 3.883}, "minus_measured": {"volume": -2.01, "a": -0.087}, "volume_above_measured_percent": -6.4, "vCPU_hours": 0.06, "longest_run": "Our DFT code, revPBE+D3 single point (4 atoms, 512 k-points, spin-polarised, light settings): 6 s on 4 vCPUs (Intel Xeon)"}, {"method": "rVV10", "program": "VASP 6.6.1", "values": {"volume": 31.12, "a": 3.963}, "minus_measured": {"volume": -0.17, "a": -0.007}, "volume_above_measured_percent": -0.5}, {"method": "vdW-DF-cx", "program": "VASP 6.6.1", "values": {"volume": 30.17, "a": 3.922}, "minus_measured": {"volume": -1.12, "a": -0.048}, "volume_above_measured_percent": -3.6}, {"method": "vdW-DF2", "program": "VASP 6.6.1", "values": {"volume": 32.67, "a": 4.028}, "minus_measured": {"volume": 1.38, "a": 0.058}, "volume_above_measured_percent": 4.4}, {"method": "vdW-DF3-opt2", "program": "VASP 6.6.1", "values": {"volume": 30.31, "a": 3.928}, "minus_measured": {"volume": -0.98, "a": -0.042}, "volume_above_measured_percent": -3.1}], "meta-GGAs": [{"method": "LAK", "program": "VASP 6.6.1", "values": {"volume": 32.97, "a": 4.04}, "minus_measured": {"volume": 1.68, "a": 0.07}, "volume_above_measured_percent": 5.4}, {"method": "MS2", "program": "VASP 6.6.1", "values": {"volume": 30.46, "a": 3.935}, "minus_measured": {"volume": -0.83, "a": -0.035}, "volume_above_measured_percent": -2.6}, {"method": "revTPSS", "program": "VASP 6.6.1", "values": {"volume": 30.46, "a": 3.935}, "minus_measured": {"volume": -0.83, "a": -0.035}, "volume_above_measured_percent": -2.6}, {"method": "r²SCAN", "program": "our DFT code", "values": {"volume": 31.51, "a": 3.98}, "minus_measured": {"volume": 0.22, "a": 0.01}, "volume_above_measured_percent": 0.7, "vCPU_hours": 0.073, "longest_run": "Our DFT code, r²SCAN single point (4 atoms, 432 k-points, spin-polarised, light settings): 11 s on 4 vCPUs (AMD EPYC)"}, {"method": "r²SCAN", "program": "VASP 6.6.1", "values": {"volume": 31.46, "a": 3.978}, "minus_measured": {"volume": 0.17, "a": 0.008}, "volume_above_measured_percent": 0.6}, {"method": "r²SCAN", "program": "ABINIT 10.8.3", "values": {"volume": 31.58, "a": 3.982}, "minus_measured": {"volume": 0.29, "a": 0.012}, "volume_above_measured_percent": 0.9}, {"method": "r²SCAN+D3", "program": "our DFT code", "values": {"volume": 30.75, "a": 3.947}, "minus_measured": {"volume": -0.54, "a": -0.023}, "volume_above_measured_percent": -1.7, "vCPU_hours": 0.072, "longest_run": "Our DFT code, r²SCAN+D3 single point (4 atoms, 432 k-points, spin-polarised, light settings): 8 s on 4 vCPUs (AMD EPYC)"}, {"method": "r²SCAN+D4", "program": "our DFT code", "values": {"volume": 31.2, "a": 3.966}, "minus_measured": {"volume": -0.09, "a": -0.004}, "volume_above_measured_percent": -0.3, "vCPU_hours": 0.06, "longest_run": "Our DFT code, r²SCAN+D4 single point (4 atoms, 432 k-points, spin-polarised, light settings): 7 s on 4 vCPUs (Intel Xeon)"}, {"method": "r²SCAN+rVV10", "program": "our DFT code", "values": {"volume": 31.09, "a": 3.962}, "minus_measured": {"volume": -0.2, "a": -0.008}, "volume_above_measured_percent": -0.6, "vCPU_hours": 0.059, "longest_run": "Our DFT code, r²SCAN+rVV10 single point (4 atoms, 432 k-points, spin-polarised, light settings): 8 s on 4 vCPUs (Intel Xeon)"}, {"method": "SCAN", "program": "VASP 6.6.1", "values": {"volume": 31.14, "a": 3.964}, "minus_measured": {"volume": -0.15, "a": -0.006}, "volume_above_measured_percent": -0.5}], "hybrid functionals": [{"method": "B3LYP", "program": "our DFT code", "values": {"volume": 32.3, "a": 4.012}, "minus_measured": {"volume": 1.01, "a": 0.042}, "volume_above_measured_percent": 3.2, "vCPU_hours": 0.39, "longest_run": "Our DFT code, B3LYP relaxation (2 atoms, 686 k-points, 4 steps): 70 s on 16 vCPUs (AMD EPYC)"}, {"method": "HSE06", "program": "our DFT code", "values": {"volume": 31.51, "a": 3.98}, "minus_measured": {"volume": 0.22, "a": 0.01}, "volume_above_measured_percent": 0.7, "vCPU_hours": 0.36, "longest_run": "Our DFT code, HSE06 relaxation (2 atoms, 686 k-points, 2 steps): 63 s on 16 vCPUs (Intel Xeon)"}, {"method": "HSE06", "program": "VASP 6.6.1", "values": {"volume": 31.55, "a": 3.981}, "minus_measured": {"volume": 0.26, "a": 0.011}, "volume_above_measured_percent": 0.8}, {"method": "HSE06+D3", "program": "our DFT code", "values": {"volume": 29.15, "a": 3.878}, "minus_measured": {"volume": -2.14, "a": -0.092}, "volume_above_measured_percent": -6.8, "vCPU_hours": 0.39, "longest_run": "Our DFT code, HSE06+D3 relaxation (2 atoms, 686 k-points, 4 steps): 73 s on 16 vCPUs (AMD EPYC)"}, {"method": "HSEsol", "program": "our DFT code", "values": {"volume": 30.57, "a": 3.94}, "minus_measured": {"volume": -0.72, "a": -0.03}, "volume_above_measured_percent": -2.3, "vCPU_hours": 0.42, "longest_run": "Our DFT code, HSEsol relaxation (2 atoms, 686 k-points, 4 steps): 78 s on 16 vCPUs (AMD EPYC)"}, {"method": "PBE0", "program": "our DFT code", "values": {"volume": 31.51, "a": 3.98}, "minus_measured": {"volume": 0.22, "a": 0.01}, "volume_above_measured_percent": 0.7, "vCPU_hours": 0.27, "longest_run": "Our DFT code, PBE0 relaxation (2 atoms, 686 k-points, 2 steps): 43 s on 16 vCPUs (AMD EPYC)"}, {"method": "r²SCAN0", "program": "our DFT code", "values": {"volume": 31.74, "a": 3.989}, "minus_measured": {"volume": 0.45, "a": 0.019}, "volume_above_measured_percent": 1.5, "vCPU_hours": 0.38, "longest_run": "Our DFT code, r²SCAN0 relaxation (2 atoms, 686 k-points, 3 steps): 69 s on 16 vCPUs (AMD EPYC)"}, {"method": "r²SCANh", "program": "our DFT code", "values": {"volume": 31.6, "a": 3.983}, "minus_measured": {"volume": 0.31, "a": 0.013}, "volume_above_measured_percent": 1.0, "vCPU_hours": 0.37, "longest_run": "Our DFT code, r²SCANh relaxation (2 atoms, 686 k-points, 3 steps): 66 s on 16 vCPUs (AMD EPYC)"}]}, "without_a_value": [{"methods": ["r²SCAN-L in VASP"], "why": "Our set-up doesn't run it."}, {"methods": ["OFR2 in VASP"], "why": "Our set-up doesn't run it."}]}